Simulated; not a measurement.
{"formula": "NiCr2O4", "space_group": "Fd-3m", "property": "cell", "units": {"volume": "Å³ per atom", "a": "Å"}, "notes": ["The measured volume is a single paper's, mostly at room temperature, and other papers' can differ from it by 1 or 2%.", "A calculated cell leaves out zero-point and thermal expansion, unless its method names them.", "The starting structure is a measured one from the Crystallography Open Database, with 14 atoms in the primitive cell.", "The ground states with a U are in r²SCAN+U (U = 2.4 eV on Ni and 1 eV on Cr) and PBE+U (U = 6.2 eV on Ni and 2.8 eV on Cr).", "Each ground state has the lowest of a few collinear magnetic orders, which needn't be the real crystal's.", "A method without structure_from relaxed the crystal itself. Its time sums all of its runs on this crystal, with any search of magnetic orders. A method with structure_from starts from that ground state, whose runs its time leaves out, and so does one with relaxed_again_from, which then relaxes the crystal by its own method. Runs on elements and free atoms, which many crystals share, are mostly left out too. Machines differ, so like runs' times can differ severalfold. K-points are counted before symmetry."], "notes_on_several_methods": [{"methods": ["LDA", "AM05", "BLYP", "PBE", "PBEsol", "revPBE", "RPBE", "BEEF-vdW", "optB86b-vdW", "optB88-vdW", "PBE+D3", "rev-vdW-DF2", "revPBE+D3", "rVV10", "vdW-DF-cx", "vdW-DF2", "vdW-DF3-opt2"], "note": "The ground state's runs didn't search the filling of the open d or f shell, so a state of lower energy, perhaps with a gap, may have been missed."}], "caution": "Some of these results are doubtful; see the notes after them.", "measured": [{"quantity": "volume", "value": 10.24, "conditions": "at 302 K", "source": "Ueno et al., Acta Crystallographica C, 1999; COD 2009226"}, {"quantity": "a", "value": 8.309, "conditions": "at 302 K", "source": "Ueno et al., Acta Crystallographica C, 1999; COD 2009226"}], "calculated": {"the local density approximation": [{"method": "LDA", "program": "our DFT code", "values": {"volume": 9.4, "a": 8.073}, "minus_measured": {"volume": -0.84, "a": -0.236}, "volume_above_measured_percent": -8.3, "magnetic_order": "ferrimagnetic", "vCPU_hours": 1.1, "longest_run": "Our DFT code, LDA single point (14 atoms, 5×5×5 k-mesh, spin-polarised, light settings): 1.9 min on 4 vCPUs (Intel Xeon)"}], "GGAs": [{"method": "AM05", "program": "VASP 6.6.1", "values": {"volume": 9.81, "a": 8.189}, "minus_measured": {"volume": -0.43, "a": -0.12}, "volume_above_measured_percent": -4.3, "magnetic_order": "ferrimagnetic, undecided"}, {"method": "BLYP", "program": "our DFT code", "values": {"volume": 10.7, "a": 8.43}, "minus_measured": {"volume": 0.46, "a": 0.121}, "volume_above_measured_percent": 4.4, "magnetic_order": "ferrimagnetic, undecided", "vCPU_hours": 1.1, "longest_run": "Our DFT code, BLYP single point (28 atoms, 64 k-points, spin-polarised, light settings): 36 s on 4 vCPUs (Intel Xeon)"}, {"method": "PBE", "program": "our DFT code", "values": {"volume": 10.33, "a": 8.333}, "minus_measured": {"volume": 0.09, "a": 0.024}, "volume_above_measured_percent": 0.9, "magnetic_order": "ferrimagnetic, undecided", "vCPU_hours": 3.5, "longest_run": "Our DFT code, PBE relaxation (28 atoms, 150 k-points, spin-polarised, 9 steps): 3.5 min on 16 vCPUs (AMD EPYC)"}, {"method": "PBEsol", "program": "our DFT code", "values": {"volume": 9.8, "a": 8.188}, "minus_measured": {"volume": -0.44, "a": -0.121}, "volume_above_measured_percent": -4.3, "magnetic_order": "ferrimagnetic", "vCPU_hours": 1.3, "longest_run": "Our DFT code, PBEsol relaxation (28 atoms, 150 k-points, spin-polarised, 13 steps): 93 s on 16 vCPUs (Intel Xeon)"}, {"method": "revPBE", "program": "our DFT code", "values": {"volume": 10.58, "a": 8.399}, "minus_measured": {"volume": 0.34, "a": 0.09}, "volume_above_measured_percent": 3.3, "magnetic_order": "ferrimagnetic, undecided", "vCPU_hours": 1.2, "longest_run": "Our DFT code, revPBE relaxation (28 atoms, 64 k-points, spin-polarised, 10 steps): 72 s on 16 vCPUs (AMD EPYC)"}, {"method": "RPBE", "program": "our DFT code", "values": {"volume": 10.67, "a": 8.423}, "minus_measured": {"volume": 0.43, "a": 0.114}, "volume_above_measured_percent": 4.2, "magnetic_order": "ferrimagnetic", "vCPU_hours": 1.1, "longest_run": "Our DFT code, RPBE single point (28 atoms, 64 k-points, spin-polarised, light settings): 42 s on 4 vCPUs (Intel Xeon)"}], "GGAs with dispersion forces": [{"method": "BEEF-vdW", "program": "VASP 6.6.1", "values": {"volume": 10.57, "a": 8.396}, "minus_measured": {"volume": 0.33, "a": 0.087}, "volume_above_measured_percent": 3.2, "magnetic_order": "ferrimagnetic, undecided"}, {"method": "optB86b-vdW", "program": "VASP 6.6.1", "values": {"volume": 10.05, "a": 8.256}, "minus_measured": {"volume": -0.19, "a": -0.053}, "volume_above_measured_percent": -1.9, "magnetic_order": "ferrimagnetic, undecided"}, {"method": "optB88-vdW", "program": "VASP 6.6.1", "values": {"volume": 10.25, "a": 8.311}, "minus_measured": {"volume": 0.01, "a": 0.002}, "volume_above_measured_percent": 0.1, "magnetic_order": "ferrimagnetic, undecided"}, {"method": "PBE+D3", "program": "our DFT code", "caution": "Some of these results are doubtful; see the notes after them.", "values": {"volume": 10.2, "a": 8.298}, "minus_measured": {"volume": -0.04, "a": -0.011}, "volume_above_measured_percent": -0.4, "magnetic_order": "ferrimagnetic, undecided", "vCPU_hours": 3.8, "longest_run": "Our DFT code, PBE+D3 relaxation (14 atoms, 7×7×7 k-mesh, spin-polarised, 9 steps): 2.7 min on 16 vCPUs (AMD EPYC)"}, {"method": "rev-vdW-DF2", "program": "VASP 6.6.1", "values": {"volume": 10.08, "a": 8.264}, "minus_measured": {"volume": -0.16, "a": -0.045}, "volume_above_measured_percent": -1.6, "magnetic_order": "ferrimagnetic, undecided"}, {"method": "revPBE+D3", "program": "our DFT code", "caution": "Some of these results are doubtful; see the notes after them.", "values": {"volume": 10.25, "a": 8.309}, "minus_measured": {"volume": 0.01, "a": 0.0}, "volume_above_measured_percent": 0.0, "magnetic_order": "ferrimagnetic, undecided", "vCPU_hours": 1.1, "longest_run": "Our DFT code, revPBE+D3 relaxation (14 atoms, 320 k-points, spin-polarised, 8 steps): 57 s on 16 vCPUs (Intel Xeon)"}, {"method": "rVV10", "program": "VASP 6.6.1", "values": {"volume": 10.43, "a": 8.359}, "minus_measured": {"volume": 0.19, "a": 0.05}, "volume_above_measured_percent": 1.8, "magnetic_order": "ferrimagnetic"}, {"method": "vdW-DF-cx", "program": "VASP 6.6.1", "values": {"volume": 9.93, "a": 8.224}, "minus_measured": {"volume": -0.31, "a": -0.085}, "volume_above_measured_percent": -3.1, "magnetic_order": "ferrimagnetic, undecided"}, {"method": "vdW-DF2", "program": "VASP 6.6.1", "values": {"volume": 10.97, "a": 8.502}, "minus_measured": {"volume": 0.73, "a": 0.193}, "volume_above_measured_percent": 7.1, "magnetic_order": "ferrimagnetic, undecided"}, {"method": "vdW-DF3-opt2", "program": "VASP 6.6.1", "values": {"volume": 10.03, "a": 8.25}, "minus_measured": {"volume": -0.21, "a": -0.059}, "volume_above_measured_percent": -2.1, "magnetic_order": "ferrimagnetic, undecided"}], "meta-GGAs": [{"method": "LAK", "program": "VASP 6.6.1", "values": {"volume": 10.61, "a": 8.406}, "minus_measured": {"volume": 0.37, "a": 0.097}, "volume_above_measured_percent": 3.5, "magnetic_order": "ferrimagnetic"}, {"method": "MS2", "program": "VASP 6.6.1", "values": {"volume": 10.15}, "minus_measured": {"volume": -0.09}, "volume_above_measured_percent": -0.9, "magnetic_order": "ferrimagnetic, undecided", "notes_on_the_results": {"notes": ["Its relaxed structure has space group Imma."]}}, {"method": "r²SCAN", "program": "our DFT code", "values": {"volume": 10.16}, "minus_measured": {"volume": -0.08}, "volume_above_measured_percent": -0.8, "magnetic_order": "antiferromagnetic, undecided", "vCPU_hours": 5.2, "longest_run": "Our DFT code, r²SCAN relaxation (28 atoms, 36 k-points, spin-polarised, 15 steps): 2.2 min on 16 vCPUs (Intel Xeon)"}, {"method": "r²SCAN", "program": "VASP 6.6.1", "values": {"volume": 10.18}, "minus_measured": {"volume": -0.06}, "volume_above_measured_percent": -0.6, "magnetic_order": "antiferromagnetic, undecided", "notes_on_the_results": {"notes": ["Its relaxed structure has space group I4_1md."]}}, {"method": "r²SCAN+D3", "program": "our DFT code", "caution": "Some of these results are doubtful; see the notes after them.", "values": {"volume": 10.21}, "minus_measured": {"volume": -0.03}, "volume_above_measured_percent": -0.4, "magnetic_order": "antiferromagnetic, undecided", "vCPU_hours": 7.1, "longest_run": "Our DFT code, r²SCAN+D3 relaxation (28 atoms, 36 k-points, spin-polarised, 18 steps): 4.9 min on 16 vCPUs (Intel Xeon)"}, {"method": "r²SCAN+D4", "program": "our DFT code", "values": {"volume": 10.15}, "minus_measured": {"volume": -0.09}, "volume_above_measured_percent": -0.9, "magnetic_order": "antiferromagnetic, undecided", "vCPU_hours": 5.5, "longest_run": "Our DFT code, r²SCAN+D4 relaxation (28 atoms, 64 k-points, spin-polarised, 11 steps): 2.8 min on 16 vCPUs (AMD EPYC)"}, {"method": "r²SCAN+rVV10", "program": "our DFT code", "values": {"volume": 10.06}, "minus_measured": {"volume": -0.18}, "volume_above_measured_percent": -1.8, "magnetic_order": "antiferromagnetic, undecided", "vCPU_hours": 5.1, "longest_run": "Our DFT code, r²SCAN+rVV10 relaxation (28 atoms, 36 k-points, spin-polarised, 7 steps): 3.0 min on 16 vCPUs (AMD EPYC)"}], "functionals with a Hubbard U": [{"method": "PBE+U", "program": "our DFT code", "values": {"volume": 10.73}, "minus_measured": {"volume": 0.49}, "volume_above_measured_percent": 4.7, "magnetic_order": "antiferromagnetic, undecided", "vCPU_hours": 3.0, "longest_run": "Our DFT code, PBE+U search for the lowest filling of the orbitals (14 atoms, 16 k-points, spin-polarised, light settings): 3.6 min on 4 vCPUs (Intel Xeon)"}, {"method": "r²SCAN+U", "program": "our DFT code", "values": {"volume": 10.32}, "minus_measured": {"volume": 0.08}, "volume_above_measured_percent": 0.7, "magnetic_order": "antiferromagnetic, undecided", "vCPU_hours": 3.6, "longest_run": "Our DFT code, r²SCAN+U search for the lowest filling of the orbitals (14 atoms, 16 k-points, spin-polarised, light settings): 5.0 min on 4 vCPUs (Intel Xeon)"}], "hybrid functionals": [{"method": "B3LYP", "program": "our DFT code", "values": {"volume": 10.53, "a": 8.386}, "minus_measured": {"volume": 0.29, "a": 0.077}, "volume_above_measured_percent": 2.8, "magnetic_order": "antiferromagnetic, undecided", "vCPU_hours": 16, "longest_run": "Our DFT code, B3LYP single point (28 atoms, 32 k-points, spin-polarised): 9.0 min on 16 vCPUs (AMD EPYC)"}, {"method": "HSE06", "program": "our DFT code", "values": {"volume": 10.25, "a": 8.312}, "minus_measured": {"volume": 0.01, "a": 0.003}, "volume_above_measured_percent": 0.1, "magnetic_order": "antiferromagnetic, undecided", "vCPU_hours": 21, "longest_run": "Our DFT code, HSE06 single point (28 atoms, 32 k-points, spin-polarised): 14 min on 16 vCPUs (Intel Xeon)"}, {"method": "HSE06+D3", "program": "our DFT code", "caution": "Some of these results are doubtful; see the notes after them.", "values": {"volume": 10.19, "a": 8.295}, "minus_measured": {"volume": -0.05, "a": -0.014}, "volume_above_measured_percent": -0.5, "magnetic_order": "antiferromagnetic, undecided", "vCPU_hours": 27, "longest_run": "Our DFT code, HSE06+D3 single point (28 atoms, 32 k-points, spin-polarised): 22 min on 16 vCPUs (Intel Xeon)"}, {"method": "HSEsol", "program": "our DFT code", "values": {"volume": 9.94}, "minus_measured": {"volume": -0.3}, "volume_above_measured_percent": -3.0, "magnetic_order": "antiferromagnetic, undecided", "vCPU_hours": 45, "longest_run": "Our DFT code, HSEsol relaxation (28 atoms, 32 k-points, spin-polarised, 6 steps): 63 min on 16 vCPUs (Intel Xeon)"}, {"method": "PBE0", "program": "our DFT code", "values": {"volume": 10.25, "a": 8.311}, "minus_measured": {"volume": 0.01, "a": 0.002}, "volume_above_measured_percent": 0.1, "magnetic_order": "antiferromagnetic, undecided", "vCPU_hours": 20, "longest_run": "Our DFT code, PBE0 single point (28 atoms, 32 k-points, spin-polarised): 17 min on 16 vCPUs (AMD EPYC)"}, {"method": "r²SCAN0", "program": "our DFT code", "values": {"volume": 10.17, "a": 8.29}, "minus_measured": {"volume": -0.07, "a": -0.019}, "volume_above_measured_percent": -0.7, "magnetic_order": "antiferromagnetic, undecided", "vCPU_hours": 22, "longest_run": "Our DFT code, r²SCAN0 single point (28 atoms, 32 k-points, spin-polarised): 13 min on 32 vCPUs (Intel Xeon)"}, {"method": "r²SCANh", "program": "our DFT code", "values": {"volume": 10.17}, "minus_measured": {"volume": -0.07}, "volume_above_measured_percent": -0.7, "magnetic_order": "antiferromagnetic, undecided", "vCPU_hours": 18, "longest_run": "Our DFT code, r²SCANh relaxation (28 atoms, 32 k-points, spin-polarised, 6 steps): 12 min on 16 vCPUs (Intel Xeon)"}]}, "without_a_value": [{"methods": ["SCAN in VASP"], "why": "Our set-up doesn't run it."}, {"methods": ["revTPSS in VASP"], "why": "It gave no result. It was stopped before it finished."}, {"methods": ["OFR2 in VASP"], "why": "Our set-up doesn't run it."}], "notes_on_the_results": {"notes_on_several_methods": [{"methods": ["PBE+D3", "revPBE+D3", "r²SCAN+D3", "HSE06+D3"], "note": "D3's coefficients change steeply with this crystal's size, which may have given it a false cell, energy, modulus or magnetic order."}, {"methods": ["r²SCAN in our DFT code", "r²SCAN+D3", "r²SCAN+D4", "r²SCAN+rVV10", "PBE+U", "r²SCAN+U", "HSEsol", "r²SCANh"], "note": "Its relaxed structure has space group Imma, to within 0.1 Å."}]}}